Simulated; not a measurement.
{"formula": "AgInSe2", "space_group": "I-42d", "property": "cell", "units": {"volume": "Å³ per atom", "a": "Å", "c": "Å"}, "notes": ["The measured volume is a single paper's, mostly at room temperature, and other papers' can differ from it by 1 or 2%.", "A calculated cell leaves out zero-point and thermal expansion, unless its method names them.", "The starting structure is a measured one from the Crystallography Open Database, with 8 atoms in the primitive cell.", "A method without structure_from relaxed the crystal itself. Its time sums all of its runs on this crystal, with any search of magnetic orders. A method with structure_from starts from that ground state, whose runs its time leaves out, and so does one with relaxed_again_from, which then relaxes the crystal by its own method. Runs on elements and free atoms, which many crystals share, are mostly left out too. Machines differ, so like runs' times can differ severalfold. K-points are counted before symmetry."], "measured": [{"quantity": "volume", "value": 27.27, "conditions": "at an unlisted temperature", "source": "Japanese Journal of Applied Physics 19, 85, 1980; COD 1509409"}, {"quantity": "a", "value": 6.104, "conditions": "at an unlisted temperature", "source": "Japanese Journal of Applied Physics 19, 85, 1980; COD 1509409"}, {"quantity": "c", "value": 11.712, "conditions": "at an unlisted temperature", "source": "Japanese Journal of Applied Physics 19, 85, 1980; COD 1509409"}], "calculated": {"the local density approximation": [{"method": "LDA", "program": "our DFT code", "values": {"volume": 26.35, "a": 5.986, "c": 11.766}, "minus_measured": {"volume": -0.92, "a": -0.118, "c": 0.054}, "volume_above_measured_percent": -3.4, "vCPU_hours": 0.27, "longest_run": "Our DFT code, LDA relaxation (8 atoms, 5×5×5 k-mesh, 6 steps): 54 s on 4 vCPUs (Intel Xeon)"}], "GGAs": [{"method": "AM05", "program": "VASP 6.6.1", "values": {"volume": 27.58, "a": 6.085, "c": 11.92}, "minus_measured": {"volume": 0.31, "a": -0.019, "c": 0.208}, "volume_above_measured_percent": 1.1}, {"method": "BLYP", "program": "our DFT code", "values": {"volume": 30.94, "a": 6.337, "c": 12.327}, "minus_measured": {"volume": 3.67, "a": 0.233, "c": 0.615}, "volume_above_measured_percent": 13.4, "vCPU_hours": 0.43, "longest_run": "Our DFT code, BLYP relaxation (8 atoms, 200 k-points, 5 steps): 79 s on 4 vCPUs (Intel Xeon)"}, {"method": "PBE", "program": "VASP 6.6.1", "values": {"volume": 28.96, "a": 6.196, "c": 12.072}, "minus_measured": {"volume": 1.69, "a": 0.092, "c": 0.36}, "volume_above_measured_percent": 6.2}, {"method": "PBE", "program": "our DFT code", "values": {"volume": 28.94, "a": 6.195, "c": 12.067}, "minus_measured": {"volume": 1.67, "a": 0.091, "c": 0.355}, "volume_above_measured_percent": 6.1, "vCPU_hours": 0.22, "longest_run": "Our DFT code, PBE relaxation (8 atoms, 200 k-points, 6 steps): 35 s on 4 vCPUs (AMD EPYC)"}, {"method": "PBEsol", "program": "our DFT code", "values": {"volume": 27.29, "a": 6.065, "c": 11.871}, "minus_measured": {"volume": 0.02, "a": -0.039, "c": 0.159}, "volume_above_measured_percent": 0.1, "vCPU_hours": 0.26, "longest_run": "Our DFT code, PBEsol relaxation (8 atoms, 75 k-points, 6 steps): 39 s on 4 vCPUs (Intel Xeon)"}, {"method": "PBEsol", "program": "VASP 6.6.1", "values": {"volume": 27.28, "a": 6.068, "c": 11.854}, "minus_measured": {"volume": 0.01, "a": -0.036, "c": 0.142}, "volume_above_measured_percent": 0.0}, {"method": "revPBE", "program": "our DFT code", "values": {"volume": 29.9, "a": 6.271, "c": 12.165}, "minus_measured": {"volume": 2.63, "a": 0.167, "c": 0.453}, "volume_above_measured_percent": 9.6, "vCPU_hours": 0.36, "longest_run": "Our DFT code, revPBE relaxation (8 atoms, 200 k-points, 5 steps): 77 s on 4 vCPUs (Intel Xeon)"}, {"method": "RPBE", "program": "our DFT code", "values": {"volume": 30.28, "a": 6.3, "c": 12.208}, "minus_measured": {"volume": 3.01, "a": 0.196, "c": 0.496}, "volume_above_measured_percent": 11.0, "vCPU_hours": 0.32, "longest_run": "Our DFT code, RPBE single point with band energies (8 atoms, 200 k-points, bands at 100 k-points): 47 s on 4 vCPUs (Intel Xeon)"}], "GGAs with dispersion forces": [{"method": "BEEF-vdW", "program": "VASP 6.6.1", "values": {"volume": 29.86, "a": 6.282, "c": 12.108}, "minus_measured": {"volume": 2.59, "a": 0.178, "c": 0.396}, "volume_above_measured_percent": 9.5}, {"method": "optB86b-vdW", "program": "VASP 6.6.1", "values": {"volume": 28.15, "a": 6.149, "c": 11.909}, "minus_measured": {"volume": 0.88, "a": 0.045, "c": 0.197}, "volume_above_measured_percent": 3.2}, {"method": "optB88-vdW", "program": "VASP 6.6.1", "values": {"volume": 28.71, "a": 6.191, "c": 11.985}, "minus_measured": {"volume": 1.44, "a": 0.087, "c": 0.273}, "volume_above_measured_percent": 5.3}, {"method": "PBE+D3", "program": "our DFT code", "values": {"volume": 27.75, "a": 6.113, "c": 11.879}, "minus_measured": {"volume": 0.48, "a": 0.009, "c": 0.167}, "volume_above_measured_percent": 1.7, "vCPU_hours": 0.21, "longest_run": "Our DFT code, PBE+D3 relaxation (8 atoms, 200 k-points, 6 steps): 33 s on 4 vCPUs (AMD EPYC)"}, {"method": "rev-vdW-DF2", "program": "VASP 6.6.1", "values": {"volume": 28.28, "a": 6.156, "c": 11.936}, "minus_measured": {"volume": 1.01, "a": 0.052, "c": 0.224}, "volume_above_measured_percent": 3.7}, {"method": "revPBE+D3", "program": "our DFT code", "values": {"volume": 27.44, "a": 6.106, "c": 11.776}, "minus_measured": {"volume": 0.17, "a": 0.002, "c": 0.064}, "volume_above_measured_percent": 0.6, "vCPU_hours": 0.29, "longest_run": "Our DFT code, revPBE+D3 relaxation (8 atoms, 200 k-points, 6 steps): 85 s on 4 vCPUs (Intel Xeon)"}, {"method": "rVV10", "program": "VASP 6.6.1", "values": {"volume": 29.29, "a": 6.231, "c": 12.069}, "minus_measured": {"volume": 2.02, "a": 0.127, "c": 0.357}, "volume_above_measured_percent": 7.4}, {"method": "vdW-DF-cx", "program": "VASP 6.6.1", "values": {"volume": 27.66, "a": 6.113, "c": 11.844}, "minus_measured": {"volume": 0.39, "a": 0.009, "c": 0.132}, "volume_above_measured_percent": 1.4}, {"method": "vdW-DF2", "program": "VASP 6.6.1", "values": {"volume": 31.77, "a": 6.417, "c": 12.344}, "minus_measured": {"volume": 4.5, "a": 0.313, "c": 0.632}, "volume_above_measured_percent": 16.5}, {"method": "vdW-DF3-opt2", "program": "VASP 6.6.1", "values": {"volume": 28.09, "a": 6.142, "c": 11.914}, "minus_measured": {"volume": 0.82, "a": 0.038, "c": 0.202}, "volume_above_measured_percent": 3.0}], "meta-GGAs": [{"method": "LAK", "program": "VASP 6.6.1", "values": {"volume": 29.8, "a": 6.289, "c": 12.054}, "minus_measured": {"volume": 2.53, "a": 0.185, "c": 0.342}, "volume_above_measured_percent": 9.3}, {"method": "MS2", "program": "VASP 6.6.1", "values": {"volume": 27.77, "a": 6.119, "c": 11.866}, "minus_measured": {"volume": 0.5, "a": 0.015, "c": 0.154}, "volume_above_measured_percent": 1.8}, {"method": "revTPSS", "program": "VASP 6.6.1", "values": {"volume": 28.03, "a": 6.142, "c": 11.888}, "minus_measured": {"volume": 0.76, "a": 0.038, "c": 0.176}, "volume_above_measured_percent": 2.8}, {"method": "r²SCAN", "program": "our DFT code", "values": {"volume": 28.09, "a": 6.156, "c": 11.858}, "minus_measured": {"volume": 0.82, "a": 0.052, "c": 0.146}, "volume_above_measured_percent": 3.0, "vCPU_hours": 0.23, "longest_run": "Our DFT code, r²SCAN relaxation (8 atoms, 75 k-points, 4 steps): 41 s on 4 vCPUs (Intel Xeon)"}, {"method": "r²SCAN", "program": "VASP 6.6.1", "values": {"volume": 28.07, "a": 6.15, "c": 11.872}, "minus_measured": {"volume": 0.8, "a": 0.046, "c": 0.16}, "volume_above_measured_percent": 2.9}, {"method": "r²SCAN", "program": "ABINIT 10.8.3", "values": {"volume": 28.05, "a": 6.148, "c": 11.875}, "minus_measured": {"volume": 0.78, "a": 0.044, "c": 0.163}, "volume_above_measured_percent": 2.9}, {"method": "r²SCAN+D3", "program": "our DFT code", "values": {"volume": 27.61, "a": 6.125, "c": 11.776}, "minus_measured": {"volume": 0.34, "a": 0.021, "c": 0.064}, "volume_above_measured_percent": 1.2, "vCPU_hours": 0.19, "longest_run": "Our DFT code, r²SCAN+D3 relaxation (8 atoms, 75 k-points, 4 steps): 41 s on 4 vCPUs (Intel Xeon)"}, {"method": "r²SCAN+D4", "program": "our DFT code", "values": {"volume": 27.74, "a": 6.131, "c": 11.807}, "minus_measured": {"volume": 0.47, "a": 0.027, "c": 0.095}, "volume_above_measured_percent": 1.7, "vCPU_hours": 0.2, "longest_run": "Our DFT code, r²SCAN+D4 relaxation (8 atoms, 75 k-points, 5 steps): 50 s on 4 vCPUs (Intel Xeon)"}, {"method": "r²SCAN+rVV10", "program": "our DFT code", "values": {"volume": 27.6, "a": 6.124, "c": 11.774}, "minus_measured": {"volume": 0.33, "a": 0.02, "c": 0.062}, "volume_above_measured_percent": 1.2, "vCPU_hours": 0.35, "longest_run": "Our DFT code, r²SCAN+rVV10 relaxation (8 atoms, 75 k-points, 4 steps): 69 s on 4 vCPUs (Intel Xeon)"}, {"method": "SCAN", "program": "VASP 6.6.1", "values": {"volume": 27.8, "a": 6.126, "c": 11.851}, "minus_measured": {"volume": 0.53, "a": 0.022, "c": 0.139}, "volume_above_measured_percent": 1.9}], "hybrid functionals": [{"method": "B3LYP", "program": "our DFT code", "values": {"volume": 29.83, "a": 6.279, "c": 12.107}, "minus_measured": {"volume": 2.56, "a": 0.175, "c": 0.395}, "volume_above_measured_percent": 9.4, "vCPU_hours": 1.6, "longest_run": "Our DFT code, B3LYP relaxation (8 atoms, 32 k-points, 5 steps): 1.8 min on 16 vCPUs (AMD EPYC)"}, {"method": "HSE06", "program": "our DFT code", "values": {"volume": 28.28, "a": 6.168, "c": 11.895}, "minus_measured": {"volume": 1.01, "a": 0.064, "c": 0.183}, "volume_above_measured_percent": 3.7, "vCPU_hours": 2.6, "longest_run": "Our DFT code, HSE06 relaxation (8 atoms, 32 k-points, 4 steps): 3.8 min on 16 vCPUs (AMD EPYC)"}, {"method": "HSE06", "program": "VASP 6.6.1", "values": {"volume": 28.24, "a": 6.164, "c": 11.894}, "minus_measured": {"volume": 0.97, "a": 0.06, "c": 0.182}, "volume_above_measured_percent": 3.6}, {"method": "HSE06+D3", "program": "our DFT code", "values": {"volume": 26.93, "a": 6.075, "c": 11.679}, "minus_measured": {"volume": -0.34, "a": -0.029, "c": -0.033}, "volume_above_measured_percent": -1.2, "vCPU_hours": 2.4, "longest_run": "Our DFT code, HSE06+D3 relaxation (8 atoms, 75 k-points, 4 steps): 2.2 min on 16 vCPUs (AMD EPYC)"}, {"method": "HSEsol", "program": "our DFT code", "values": {"volume": 27.17, "a": 6.083, "c": 11.749}, "minus_measured": {"volume": -0.1, "a": -0.021, "c": 0.037}, "volume_above_measured_percent": -0.4, "vCPU_hours": 2.1, "longest_run": "Our DFT code, HSEsol single point (8 atoms, 32 k-points, spin-polarised): 3.0 min on 16 vCPUs (Intel Xeon)"}, {"method": "PBE0", "program": "our DFT code", "values": {"volume": 28.22, "a": 6.164, "c": 11.883}, "minus_measured": {"volume": 0.95, "a": 0.06, "c": 0.171}, "volume_above_measured_percent": 3.5, "vCPU_hours": 1.6, "longest_run": "Our DFT code, PBE0 relaxation (8 atoms, 32 k-points, 4 steps): 86 s on 16 vCPUs (AMD EPYC)"}, {"method": "r²SCAN0", "program": "our DFT code", "values": {"volume": 27.82, "a": 6.145, "c": 11.788}, "minus_measured": {"volume": 0.55, "a": 0.041, "c": 0.076}, "volume_above_measured_percent": 2.0, "vCPU_hours": 2.7, "longest_run": "Our DFT code, r²SCAN0 single point (8 atoms, 32 k-points, spin-polarised): 5.0 min on 16 vCPUs (AMD EPYC)"}, {"method": "r²SCANh", "program": "our DFT code", "values": {"volume": 27.97, "a": 6.149, "c": 11.837}, "minus_measured": {"volume": 0.7, "a": 0.045, "c": 0.125}, "volume_above_measured_percent": 2.6, "vCPU_hours": 2.5, "longest_run": "Our DFT code, r²SCANh relaxation (8 atoms, 32 k-points, 4 steps): 3.6 min on 16 vCPUs (AMD EPYC)"}]}, "without_a_value": [{"methods": ["r²SCAN-L in VASP"], "why": "Our set-up doesn't run it."}, {"methods": ["OFR2 in VASP"], "why": "Our set-up doesn't run it."}]}